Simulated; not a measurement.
{"formula": "CsGeI3", "space_group": "R3m", "property": "cell", "units": {"volume": "Å³ per atom", "a": "Å", "c": "Å"}, "notes": ["The measured volume is a single paper's, mostly at room temperature, and other papers' can differ from it by 1 or 2%.", "A calculated cell leaves out zero-point and thermal expansion, unless its method names them.", "The starting structure is a measured one from the Crystallography Open Database, with 5 atoms in the primitive cell.", "A method without structure_from relaxed the crystal itself. Its time sums all of its runs on this crystal, with any search of magnetic orders. A method with structure_from starts from that ground state, whose runs its time leaves out, and so does one with relaxed_again_from, which then relaxes the crystal by its own method. Runs on elements and free atoms, which many crystals share, are mostly left out too. Machines differ, so like runs' times can differ severalfold. K-points are counted before symmetry."], "caution": "Some of these results are doubtful; see the notes after them.", "measured": [{"quantity": "volume", "value": 42.79, "conditions": "at an unlisted temperature", "source": "Stoumpos et al., Journal of the American Chemical Society, 2015; COD 4123710"}, {"quantity": "a", "value": 8.358, "conditions": "at an unlisted temperature", "source": "Stoumpos et al., Journal of the American Chemical Society, 2015; COD 4123710"}, {"quantity": "c", "value": 10.61, "conditions": "at an unlisted temperature", "source": "Stoumpos et al., Journal of the American Chemical Society, 2015; COD 4123710"}], "calculated": {"the local density approximation": [{"method": "LDA", "program": "our DFT code", "values": {"volume": 38.34, "a": 8.129, "c": 10.05}, "minus_measured": {"volume": -4.45, "a": -0.229, "c": -0.56}, "volume_above_measured_percent": -10.4, "vCPU_hours": 0.22, "longest_run": "Our DFT code, LDA relaxation (5 atoms, 108 k-points, 14 steps): 69 s on 4 vCPUs (Intel Xeon)"}], "GGAs": [{"method": "AM05", "program": "VASP 6.6.1", "values": {"volume": 43.55, "a": 8.393, "c": 10.707}, "minus_measured": {"volume": 0.76, "a": 0.035, "c": 0.097}, "volume_above_measured_percent": 1.8}, {"method": "BLYP", "program": "our DFT code", "caution": "Some of these results are doubtful; see the notes after them.", "values": {"volume": 57.82}, "minus_measured": {"volume": 15.03}, "volume_above_measured_percent": 35.1, "vCPU_hours": 0.32, "longest_run": "Our DFT code, BLYP relaxation (5 atoms, 175 k-points, 9 steps): 2.0 min on 4 vCPUs (AMD EPYC)"}, {"method": "PBE", "program": "VASP 6.6.1", "values": {"volume": 45.91, "a": 8.519, "c": 10.956}, "minus_measured": {"volume": 3.12, "a": 0.161, "c": 0.346}, "volume_above_measured_percent": 7.3}, {"method": "PBE", "program": "our DFT code", "values": {"volume": 45.77, "a": 8.513, "c": 10.94}, "minus_measured": {"volume": 2.98, "a": 0.155, "c": 0.33}, "volume_above_measured_percent": 7.0, "vCPU_hours": 0.21, "longest_run": "Our DFT code, PBE relaxation (5 atoms, 196 k-points, 9 steps): 93 s on 4 vCPUs (Intel Xeon)"}, {"method": "PBEsol", "program": "our DFT code", "values": {"volume": 40.51, "a": 8.257, "c": 10.292}, "minus_measured": {"volume": -2.28, "a": -0.101, "c": -0.318}, "volume_above_measured_percent": -5.3, "vCPU_hours": 0.22, "longest_run": "Our DFT code, PBEsol relaxation (5 atoms, 196 k-points, 8 steps): 72 s on 4 vCPUs (Intel Xeon)"}, {"method": "PBEsol", "program": "VASP 6.6.1", "values": {"volume": 40.76, "a": 8.262, "c": 10.343}, "minus_measured": {"volume": -2.03, "a": -0.096, "c": -0.267}, "volume_above_measured_percent": -4.8}, {"method": "revPBE", "program": "our DFT code", "caution": "Some of these results are doubtful; see the notes after them.", "values": {"volume": 57.43}, "minus_measured": {"volume": 14.64}, "volume_above_measured_percent": 34.2, "vCPU_hours": 0.27, "longest_run": "Our DFT code, revPBE relaxation (5 atoms, 108 k-points, 27 steps): 2.9 min on 4 vCPUs (Intel Xeon)"}, {"method": "RPBE", "program": "our DFT code", "caution": "Some of these results are doubtful; see the notes after them.", "values": {"volume": 60.69}, "minus_measured": {"volume": 17.9}, "volume_above_measured_percent": 41.8, "vCPU_hours": 0.28, "longest_run": "Our DFT code, RPBE relaxation (5 atoms, 108 k-points, 23 steps): 2.6 min on 4 vCPUs (Intel Xeon)"}], "GGAs with dispersion forces": [{"method": "BEEF-vdW", "program": "VASP 6.6.1", "values": {"volume": 48.61, "a": 8.664, "c": 11.216}, "minus_measured": {"volume": 5.82, "a": 0.306, "c": 0.606}, "volume_above_measured_percent": 13.6}, {"method": "optB86b-vdW", "program": "VASP 6.6.1", "values": {"volume": 41.87, "a": 8.334, "c": 10.442}, "minus_measured": {"volume": -0.92, "a": -0.024, "c": -0.168}, "volume_above_measured_percent": -2.1}, {"method": "optB88-vdW", "program": "VASP 6.6.1", "values": {"volume": 43.02, "a": 8.393, "c": 10.578}, "minus_measured": {"volume": 0.23, "a": 0.035, "c": -0.032}, "volume_above_measured_percent": 0.5}, {"method": "PBE+D3", "program": "our DFT code", "values": {"volume": 41.84, "a": 8.332, "c": 10.439}, "minus_measured": {"volume": -0.95, "a": -0.026, "c": -0.171}, "volume_above_measured_percent": -2.2, "vCPU_hours": 0.19, "longest_run": "Our DFT code, PBE+D3 relaxation (5 atoms, 196 k-points, 7 steps): 58 s on 4 vCPUs (Intel Xeon)"}, {"method": "rev-vdW-DF2", "program": "VASP 6.6.1", "values": {"volume": 42.24, "a": 8.35, "c": 10.493}, "minus_measured": {"volume": -0.55, "a": -0.008, "c": -0.117}, "volume_above_measured_percent": -1.3}, {"method": "revPBE+D3", "program": "our DFT code", "values": {"volume": 42.33, "a": 8.363, "c": 10.484}, "minus_measured": {"volume": -0.46, "a": 0.005, "c": -0.126}, "volume_above_measured_percent": -1.1, "vCPU_hours": 0.18, "longest_run": "Our DFT code, revPBE+D3 relaxation (5 atoms, 196 k-points, 7 steps): 62 s on 4 vCPUs (Intel Xeon)"}, {"method": "rVV10", "program": "VASP 6.6.1", "values": {"volume": 43.3, "a": 8.418, "c": 10.581}, "minus_measured": {"volume": 0.51, "a": 0.06, "c": -0.029}, "volume_above_measured_percent": 1.2}, {"method": "vdW-DF-cx", "program": "VASP 6.6.1", "values": {"volume": 41.05, "a": 8.29, "c": 10.345}, "minus_measured": {"volume": -1.74, "a": -0.068, "c": -0.265}, "volume_above_measured_percent": -4.1}, {"method": "vdW-DF2", "program": "VASP 6.6.1", "values": {"volume": 48.74, "a": 8.682, "c": 11.2}, "minus_measured": {"volume": 5.95, "a": 0.324, "c": 0.59}, "volume_above_measured_percent": 13.9}, {"method": "vdW-DF3-opt2", "program": "VASP 6.6.1", "values": {"volume": 41.61, "a": 8.317, "c": 10.42}, "minus_measured": {"volume": -1.18, "a": -0.041, "c": -0.19}, "volume_above_measured_percent": -2.8}], "meta-GGAs": [{"method": "LAK", "program": "VASP 6.6.1", "values": {"volume": 46.89, "a": 8.483, "c": 11.286}, "minus_measured": {"volume": 4.1, "a": 0.125, "c": 0.676}, "volume_above_measured_percent": 9.6}, {"method": "MS2", "program": "VASP 6.6.1", "values": {"volume": 42.56, "a": 8.373, "c": 10.517}, "minus_measured": {"volume": -0.23, "a": 0.015, "c": -0.093}, "volume_above_measured_percent": -0.5}, {"method": "revTPSS", "program": "VASP 6.6.1", "values": {"volume": 43.75, "a": 8.421, "c": 10.685}, "minus_measured": {"volume": 0.96, "a": 0.063, "c": 0.075}, "volume_above_measured_percent": 2.2}, {"method": "r²SCAN", "program": "our DFT code", "values": {"volume": 44.56, "a": 8.443, "c": 10.825}, "minus_measured": {"volume": 1.77, "a": 0.085, "c": 0.215}, "volume_above_measured_percent": 4.1, "vCPU_hours": 0.27, "longest_run": "Our DFT code, r²SCAN relaxation (5 atoms, 196 k-points, 8 steps): 1.9 min on 4 vCPUs (Intel Xeon)"}, {"method": "r²SCAN", "program": "VASP 6.6.1", "values": {"volume": 44.72, "a": 8.449, "c": 10.848}, "minus_measured": {"volume": 1.93, "a": 0.091, "c": 0.238}, "volume_above_measured_percent": 4.5}, {"method": "r²SCAN", "program": "ABINIT 10.8.3", "values": {"volume": 44.69, "a": 8.449, "c": 10.842}, "minus_measured": {"volume": 1.9, "a": 0.091, "c": 0.232}, "volume_above_measured_percent": 4.4}, {"method": "r²SCAN+D3", "program": "our DFT code", "values": {"volume": 42.81, "a": 8.358, "c": 10.614}, "minus_measured": {"volume": 0.02, "a": 0.0, "c": 0.004}, "volume_above_measured_percent": 0.0, "vCPU_hours": 0.29, "longest_run": "Our DFT code, r²SCAN+D3 relaxation (5 atoms, 196 k-points, 7 steps): 87 s on 4 vCPUs (Intel Xeon)"}, {"method": "r²SCAN+D4", "program": "our DFT code", "values": {"volume": 43.4, "a": 8.386, "c": 10.688}, "minus_measured": {"volume": 0.61, "a": 0.028, "c": 0.078}, "volume_above_measured_percent": 1.4, "vCPU_hours": 0.27, "longest_run": "Our DFT code, r²SCAN+D4 relaxation (5 atoms, 196 k-points, 8 steps): 1.9 min on 4 vCPUs (Intel Xeon)"}, {"method": "r²SCAN+rVV10", "program": "our DFT code", "values": {"volume": 42.02, "a": 8.322, "c": 10.51}, "minus_measured": {"volume": -0.77, "a": -0.036, "c": -0.1}, "volume_above_measured_percent": -1.8, "vCPU_hours": 0.41, "longest_run": "Our DFT code, r²SCAN+rVV10 relaxation (5 atoms, 54 k-points, 8 steps): 1.9 min on 4 vCPUs (AMD EPYC)"}, {"method": "r²SCAN-L", "program": "VASP 6.6.1", "values": {"volume": 44.55, "a": 8.438, "c": 10.838}, "minus_measured": {"volume": 1.76, "a": 0.08, "c": 0.228}, "volume_above_measured_percent": 4.1}, {"method": "SCAN", "program": "VASP 6.6.1", "values": {"volume": 41.52}, "minus_measured": {"volume": -1.27}, "volume_above_measured_percent": -3.0, "notes_on_the_results": {"notes": ["Its relaxed structure has space group Pm-3m."]}}], "hybrid functionals": [{"method": "B3LYP", "program": "our DFT code", "caution": "Some of these results are doubtful; see the notes after them.", "values": {"volume": 50.96, "a": 8.666, "c": 11.752}, "minus_measured": {"volume": 8.17, "a": 0.308, "c": 1.142}, "volume_above_measured_percent": 19.1, "vCPU_hours": 2.5, "longest_run": "Our DFT code, B3LYP relaxation (5 atoms, 3×3×3 k-mesh, 13 steps): 4.4 min on 16 vCPUs (Intel Xeon)"}, {"method": "HSE06", "program": "our DFT code", "notes": ["If this is a halide perovskite, that gap is far too narrow: in our tests by 0.5 eV with germanium, and in static cubic cells by 1.1 to 2.1 with tin and 1.5 with lead."], "values": {"volume": 45.01, "a": 8.464, "c": 10.882}, "minus_measured": {"volume": 2.22, "a": 0.106, "c": 0.272}, "volume_above_measured_percent": 5.2, "vCPU_hours": 1.6, "longest_run": "Our DFT code, r²SCAN relaxation (5 atoms, 256 k-points, 14 steps): 3.0 min on 4 vCPUs (AMD EPYC)"}, {"method": "HSE06", "program": "VASP 6.6.1", "values": {"volume": 44.99, "a": 8.46, "c": 10.889}, "minus_measured": {"volume": 2.2, "a": 0.102, "c": 0.279}, "volume_above_measured_percent": 5.1}, {"method": "HSE06+D3", "program": "our DFT code", "values": {"volume": 40.49, "a": 8.235, "c": 10.34}, "minus_measured": {"volume": -2.3, "a": -0.123, "c": -0.27}, "volume_above_measured_percent": -5.4, "vCPU_hours": 2.6, "longest_run": "Our DFT code, HSE06+D3 relaxation (5 atoms, 50 k-points, 7 steps): 6.9 min on 16 vCPUs (Intel Xeon)"}, {"method": "HSEsol", "program": "our DFT code", "values": {"volume": 41.54, "a": 8.279, "c": 10.496}, "minus_measured": {"volume": -1.25, "a": -0.079, "c": -0.114}, "volume_above_measured_percent": -2.9, "vCPU_hours": 3.8, "longest_run": "Our DFT code, HSEsol relaxation (5 atoms, 32 k-points, 15 steps): 5.9 min on 16 vCPUs (Intel Xeon)"}, {"method": "PBE0", "program": "our DFT code", "values": {"volume": 45.19, "a": 8.465, "c": 10.924}, "minus_measured": {"volume": 2.4, "a": 0.107, "c": 0.314}, "volume_above_measured_percent": 5.6, "vCPU_hours": 1.4, "longest_run": "Our DFT code, r²SCAN relaxation (5 atoms, 256 k-points, 13 steps): 3.0 min on 4 vCPUs (Intel Xeon)"}, {"method": "r²SCAN0", "program": "our DFT code", "values": {"volume": 44.68, "a": 8.428, "c": 10.896}, "minus_measured": {"volume": 1.89, "a": 0.07, "c": 0.286}, "volume_above_measured_percent": 4.4, "vCPU_hours": 1.8, "longest_run": "Our DFT code, r²SCAN0 relaxation (5 atoms, 3×3×3 k-mesh, 10 steps): 3.6 min on 16 vCPUs (Intel Xeon)"}, {"method": "r²SCANh", "program": "our DFT code", "values": {"volume": 44.68, "a": 8.448, "c": 10.845}, "minus_measured": {"volume": 1.89, "a": 0.09, "c": 0.235}, "volume_above_measured_percent": 4.4, "vCPU_hours": 1.7, "longest_run": "Our DFT code, r²SCANh relaxation (5 atoms, 3×3×3 k-mesh, 8 steps): 2.1 min on 16 vCPUs (Intel Xeon)"}]}, "without_a_value": [{"methods": ["OFR2 in VASP"], "why": "Our set-up doesn't run it."}], "notes_on_the_results": {"notes_on_several_methods": [{"methods": ["BLYP", "revPBE", "RPBE", "B3LYP"], "note": "Its relaxation moved far from the starting structure, so its bonding may differ from the real crystal's."}]}}